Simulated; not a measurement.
{"formula": "V3Si", "space_group": "Pm-3n", "property": "formation and cohesive energy", "units": {"formation energy": "eV per atom", "cohesive energy": "eV per atom"}, "notes": ["A measured enthalpy of formation is usually for about 298 K, and from the elements in their standard states. It includes zero-point motion and the heat that the compound and its elements take up from 0 K, which a calculated formation energy leaves out.", "The measured volume is a single paper's, mostly at room temperature, and other papers' can differ from it by 1 or 2%.", "Where a quantity has two measured values, the differences are from the first that is of the same thing as the calculation.", "The starting structure is a measured one from the Crystallography Open Database, with 8 atoms in the primitive cell.", "Each ground state has the lowest of a few collinear magnetic orders, which needn't be the real crystal's.", "A method without structure_from relaxed the crystal itself. Its time sums all of its runs on this crystal, with any search of magnetic orders. A method with structure_from starts from that ground state, whose runs its time leaves out, and so does one with relaxed_again_from, which then relaxes the crystal by its own method. Runs on elements and free atoms, which many crystals share, are mostly left out too. Machines differ, so like runs' times can differ severalfold. K-points are counted before symmetry."], "measured": [{"quantity": "enthalpy of formation", "value": -0.423, "conditions": "give or take 0.018, at 298.15 K, by fluorine combustion calorimetry, taken here to be of the form with space group Pm-3n", "source": "O'Hare et al., Journal of Chemical Thermodynamics, 2000"}, {"quantity": "enthalpy of formation", "value": -0.481, "conditions": "taken here to be of the form with space group Pm-3n", "source": "quoted by Hou et al., Zeitschrift für Naturforschung A, 2016"}, {"quantity": "cohesive energy", "value": 5.61, "conditions": "as an enthalpy, which we made from the first enthalpy of formation above and the elements' measured enthalpies of atomisation at 298 K", "source": "for the elements, McBride et al., NASA Glenn Coefficients for Calculating Thermodynamic Properties of Individual Species, 2002; Cox et al., CODATA Key Values for Thermodynamics, 1989", "remark": "Vibrations, and the free atoms' spin–orbit coupling, usually put such a value below the cohesive energy that is calculated without them, most of all with light or with heavy elements."}], "calculated": {"learned potentials": [{"method": "MACE-MPA-0 (a learned potential that was trained on PBE), at its own relaxed structure and not DFT's", "program": "UPET 0.3.1; MACE 0.3.16; ASE 3.30", "values": {"formation energy": -0.461}, "minus_measured": {"formation energy": -0.038}, "vCPU_hours": 0.27, "longest_run": "The learned potentials MACE-MPA-0, PET-MAD, PET-OMat and PET-OMATPES, relaxation in each (16 atoms): 38 s on 4 vCPUs (Intel Xeon)", "time_is_shared_with": ["PET-OMATPES", "PET-OMat"]}, {"method": "PET-OMat (a learned potential that was trained on PBE), at its own relaxed structure and not DFT's", "program": "UPET 0.3.1; MACE 0.3.16; ASE 3.30", "values": {"formation energy": -0.467}, "minus_measured": {"formation energy": -0.044}, "vCPU_hours": 0.27, "longest_run": "The learned potentials MACE-MPA-0, PET-MAD, PET-OMat and PET-OMATPES, relaxation in each (16 atoms): 38 s on 4 vCPUs (Intel Xeon)", "time_is_shared_with": ["PET-OMATPES", "MACE-MPA-0"]}, {"method": "PET-OMATPES (a learned potential that was trained on r²SCAN), at its own relaxed structure and not DFT's", "program": "UPET 0.3.1; MACE 0.3.16; ASE 3.30", "values": {"formation energy": -0.508}, "minus_measured": {"formation energy": -0.085}, "vCPU_hours": 0.27, "longest_run": "The learned potentials MACE-MPA-0, PET-MAD, PET-OMat and PET-OMATPES, relaxation in each (16 atoms): 38 s on 4 vCPUs (Intel Xeon)", "time_is_shared_with": ["PET-OMat", "MACE-MPA-0"]}], "the local density approximation": [{"method": "LDA", "program": "our DFT code", "notes": ["Its PAW files were made for PBE, and in tests two programs' LDA formation energies typically differed by 0.01 eV per atom, and by 0.02 in oxides."], "values": {"formation energy": -0.512}, "minus_measured": {"formation energy": -0.089}, "volume_above_measured_percent": -7.8, "magnetic_order": "none", "vCPU_hours": 0.35, "longest_run": "Our DFT code, LDA single point (16 atoms, 250 k-points, spin-polarised, light settings): 2.1 min on 4 vCPUs (Intel Xeon)"}], "GGAs": [{"method": "AM05", "program": "VASP 6.6.1", "values": {"formation energy": -0.54}, "minus_measured": {"formation energy": -0.117}, "volume_above_measured_percent": -5.4, "magnetic_order": "none"}, {"method": "BLYP", "program": "our DFT code", "values": {"formation energy": -0.312}, "minus_measured": {"formation energy": 0.111}, "volume_above_measured_percent": 1.4, "magnetic_order": "none", "vCPU_hours": 0.4, "longest_run": "Our DFT code, BLYP single point (16 atoms, 250 k-points, spin-polarised, light settings): 86 s on 4 vCPUs (AMD EPYC)"}, {"method": "PBE", "program": "VASP 6.6.1", "values": {"formation energy": -0.465}, "minus_measured": {"formation energy": -0.042}, "volume_above_measured_percent": -2.0, "magnetic_order": "none"}, {"method": "PBE", "program": "our DFT code", "values": {"formation energy": -0.465}, "minus_measured": {"formation energy": -0.042}, "volume_above_measured_percent": -2.0, "magnetic_order": "none", "vCPU_hours": 0.34, "longest_run": "Our DFT code, PBE single point (16 atoms, 250 k-points, spin-polarised, light settings): 96 s on 4 vCPUs (AMD EPYC)"}, {"method": "PBEsol", "program": "our DFT code", "values": {"formation energy": -0.513}, "minus_measured": {"formation energy": -0.09}, "volume_above_measured_percent": -5.2, "magnetic_order": "none", "vCPU_hours": 0.46, "longest_run": "Our DFT code, PBEsol single point (16 atoms, 250 k-points, spin-polarised, light settings): 2.2 min on 4 vCPUs (Intel Xeon)"}, {"method": "PBEsol", "program": "VASP 6.6.1", "values": {"formation energy": -0.514}, "minus_measured": {"formation energy": -0.091}, "volume_above_measured_percent": -5.1, "magnetic_order": "none"}, {"method": "revPBE", "program": "our DFT code", "values": {"formation energy": -0.454}, "minus_measured": {"formation energy": -0.031}, "volume_above_measured_percent": -0.5, "magnetic_order": "none", "vCPU_hours": 0.43, "longest_run": "Our DFT code, revPBE single point (16 atoms, 250 k-points, spin-polarised, light settings): 1.8 min on 4 vCPUs (AMD EPYC)"}, {"method": "RPBE", "program": "our DFT code", "values": {"formation energy": -0.449}, "minus_measured": {"formation energy": -0.026}, "volume_above_measured_percent": 0.1, "magnetic_order": "none", "vCPU_hours": 0.36, "longest_run": "Our DFT code, RPBE single point (16 atoms, 250 k-points, spin-polarised, light settings): 92 s on 4 vCPUs (AMD EPYC)"}], "GGAs with dispersion forces": [{"method": "BEEF-vdW", "program": "VASP 6.6.1", "values": {"formation energy": -0.459}, "minus_measured": {"formation energy": -0.036}, "volume_above_measured_percent": -2.0, "magnetic_order": "none"}, {"method": "optB86b-vdW", "program": "VASP 6.6.1", "values": {"formation energy": -0.463}, "minus_measured": {"formation energy": -0.04}, "volume_above_measured_percent": -3.6, "magnetic_order": "none"}, {"method": "optB88-vdW", "program": "VASP 6.6.1", "values": {"formation energy": -0.406}, "minus_measured": {"formation energy": 0.017}, "volume_above_measured_percent": -2.4, "magnetic_order": "none"}, {"method": "PBE+D3", "program": "our DFT code", "values": {"formation energy": -0.524}, "minus_measured": {"formation energy": -0.101}, "volume_above_measured_percent": -6.1, "magnetic_order": "none", "vCPU_hours": 0.37, "longest_run": "Our DFT code, PBE+D3 single point (16 atoms, 250 k-points, spin-polarised, light settings): 2.2 min on 4 vCPUs (Intel Xeon)"}, {"method": "rev-vdW-DF2", "program": "VASP 6.6.1", "values": {"formation energy": -0.457}, "minus_measured": {"formation energy": -0.034}, "volume_above_measured_percent": -3.5, "magnetic_order": "none"}, {"method": "revPBE+D3", "program": "our DFT code", "values": {"formation energy": -0.571}, "minus_measured": {"formation energy": -0.148}, "volume_above_measured_percent": -8.3, "magnetic_order": "none", "vCPU_hours": 0.4, "longest_run": "Our DFT code, revPBE+D3 single point (16 atoms, 250 k-points, spin-polarised, light settings): 2.0 min on 4 vCPUs (Intel Xeon)"}, {"method": "rVV10", "program": "VASP 6.6.1", "values": {"formation energy": -0.402}, "minus_measured": {"formation energy": 0.021}, "volume_above_measured_percent": -1.2, "magnetic_order": "none"}, {"method": "vdW-DF-cx", "program": "VASP 6.6.1", "values": {"formation energy": -0.49}, "minus_measured": {"formation energy": -0.067}, "volume_above_measured_percent": -4.6, "magnetic_order": "none"}, {"method": "vdW-DF2", "program": "VASP 6.6.1", "values": {"formation energy": -0.273}, "minus_measured": {"formation energy": 0.15}, "volume_above_measured_percent": 2.5, "magnetic_order": "none"}, {"method": "vdW-DF3-opt2", "program": "VASP 6.6.1", "values": {"formation energy": -0.461}, "minus_measured": {"formation energy": -0.038}, "volume_above_measured_percent": -3.8, "magnetic_order": "none"}, {"method": "BEEF-vdW, with its ensemble's spread", "program": "VASP 6.6.1", "relaxed_again_from": "r²SCAN", "uncertainty_of_the_calculation": {"formation energy": 0.12}, "values": {"formation energy": -0.459}, "minus_measured": {"formation energy": -0.036}}], "meta-GGAs": [{"method": "LAK", "program": "VASP 6.6.1", "values": {"formation energy": -0.426}, "minus_measured": {"formation energy": -0.003}, "volume_above_measured_percent": 0.3, "magnetic_order": "antiferromagnetic", "notes_on_the_results": {"notes": ["Its formation energy is from bcc V (space group Im-3m, antiferromagnetic in LAK, unlike the real metal) and Si (space group Fd-3m)."]}}, {"method": "MS2", "program": "VASP 6.6.1", "notes": ["In our tests on magnetic metals, MS2's runs in VASP on one structure settled in states up to 0.17 eV per atom apart."], "values": {"formation energy": -0.434}, "minus_measured": {"formation energy": -0.011}, "volume_above_measured_percent": -3.7, "magnetic_order": "ferromagnetic, undecided"}, {"method": "revTPSS", "program": "VASP 6.6.1", "notes": ["In our tests this functional took one or more elements, which it isn't run on, to energies that seem too low by over 0.1 eV per atom. A compound could do the same."], "values": {"formation energy": -0.537}, "minus_measured": {"formation energy": -0.114}, "volume_above_measured_percent": -4.4, "magnetic_order": "ferromagnetic, undecided"}, {"method": "r²SCAN", "program": "our DFT code", "values": {"formation energy": -0.509, "cohesive energy": 5.18}, "minus_measured": {"formation energy": -0.086, "cohesive energy": -0.43}, "volume_above_measured_percent": -3.4, "magnetic_order": "ferromagnetic, undecided", "vCPU_hours": 1.0, "longest_run": "Our DFT code, r²SCAN single point (8 atoms, 500 k-points, spin-polarised, light settings): 1.9 min on 4 vCPUs (AMD EPYC)"}, {"method": "r²SCAN", "program": "VASP 6.6.1", "values": {"formation energy": -0.509, "cohesive energy": 5.16}, "minus_measured": {"formation energy": -0.086, "cohesive energy": -0.45}, "volume_above_measured_percent": -3.4, "magnetic_order": "ferromagnetic, undecided"}, {"method": "r²SCAN", "program": "ABINIT 10.8.3", "values": {"formation energy": -0.501}, "minus_measured": {"formation energy": -0.078}, "volume_above_measured_percent": -2.9, "magnetic_order": "ferromagnetic, undecided"}, {"method": "r²SCAN+D3", "program": "our DFT code", "values": {"formation energy": -0.537}, "minus_measured": {"formation energy": -0.114}, "volume_above_measured_percent": -5.2, "magnetic_order": "ferromagnetic, undecided", "vCPU_hours": 1.5, "longest_run": "Our DFT code, r²SCAN+D3 single point (8 atoms, 500 k-points, spin-polarised, light settings): 4.7 min on 4 vCPUs (Intel Xeon)"}, {"method": "r²SCAN+D4", "program": "our DFT code", "values": {"formation energy": -0.529}, "minus_measured": {"formation energy": -0.106}, "volume_above_measured_percent": -4.1, "magnetic_order": "ferromagnetic, undecided", "vCPU_hours": 1.3, "longest_run": "Our DFT code, r²SCAN+D4 single point (8 atoms, 500 k-points, spin-polarised, light settings): 2.2 min on 4 vCPUs (AMD EPYC)"}, {"method": "r²SCAN+rVV10", "program": "our DFT code", "values": {"formation energy": -0.52, "cohesive energy": 5.42}, "minus_measured": {"formation energy": -0.097, "cohesive energy": -0.19}, "volume_above_measured_percent": -4.0, "magnetic_order": "ferromagnetic, undecided", "vCPU_hours": 1.6, "longest_run": "Our DFT code, r²SCAN+rVV10 single point (16 atoms, 250 k-points, spin-polarised, light settings): 2.2 min on 16 vCPUs (Intel Xeon)"}, {"method": "SCAN", "program": "VASP 6.6.1", "values": {"formation energy": -0.482}, "minus_measured": {"formation energy": -0.059}, "volume_above_measured_percent": -3.8, "magnetic_order": "ferromagnetic", "notes_on_the_results": {"notes": ["Its formation energy is from bcc V (space group Im-3m, ferromagnetic in SCAN, unlike the real metal) and Si (space group Fd-3m)."]}}], "hybrid functionals": [{"method": "HSE06", "program": "our DFT code", "values": {"formation energy": -0.541}, "minus_measured": {"formation energy": -0.118}, "volume_above_measured_percent": -4.6, "magnetic_order": "ferromagnetic, too faint to trust", "vCPU_hours": 2.0, "longest_run": "Our DFT code, HSE06 relaxation (8 atoms, 108 k-points, spin-polarised, 3 steps): 2.0 min on 16 vCPUs (Intel Xeon)", "notes_on_the_results": {"notes": ["Its formation energy is from bcc V (space group Im-3m, ferromagnetic in the lowest state that our search found in HSE06, unlike the real metal; the moments lower it by about 35 meV per atom) and Si (space group Fd-3m)."]}}, {"method": "HSE06+D3", "program": "our DFT code", "values": {"formation energy": -0.621}, "minus_measured": {"formation energy": -0.198}, "volume_above_measured_percent": -9.6, "magnetic_order": "ferromagnetic", "vCPU_hours": 2.4, "longest_run": "Our DFT code, r²SCAN+rVV10 single point (16 atoms, 250 k-points, spin-polarised, light settings): 2.2 min on 16 vCPUs (Intel Xeon)", "notes_on_the_results": {"notes": ["Its formation energy is from bcc V (space group Im-3m, ferromagnetic in the lowest state that our search found in HSE06+D3, unlike the real metal; the moments lower it by about 35 meV per atom) and Si (space group Fd-3m)."]}}, {"method": "HSEsol", "program": "our DFT code", "values": {"formation energy": -0.577}, "minus_measured": {"formation energy": -0.154}, "volume_above_measured_percent": -6.9, "magnetic_order": "ferromagnetic", "vCPU_hours": 2.1, "longest_run": "Our DFT code, r²SCAN single point (8 atoms, 500 k-points, spin-polarised, light settings): 1.9 min on 4 vCPUs (AMD EPYC)", "notes_on_the_results": {"notes": ["Its formation energy is from bcc V (space group Im-3m, ferromagnetic in the lowest state that our search found in HSEsol, unlike the real metal) and Si (space group Fd-3m)."]}}, {"method": "PBE0", "program": "our DFT code", "values": {"formation energy": -0.546}, "minus_measured": {"formation energy": -0.123}, "volume_above_measured_percent": -4.5, "magnetic_order": "none", "vCPU_hours": 3.8, "longest_run": "Our DFT code, PBE0 relaxation (8 atoms, 108 k-points, spin-polarised, 4 steps): 5.6 min on 16 vCPUs (Intel Xeon)", "notes_on_the_results": {"notes": ["Its formation energy is from bcc V (space group Im-3m, ferromagnetic in the lowest state that our search found in PBE0, unlike the real metal) and Si (space group Fd-3m)."]}}, {"method": "r²SCAN0", "program": "our DFT code", "values": {"formation energy": -0.55}, "minus_measured": {"formation energy": -0.127}, "volume_above_measured_percent": -5.3, "magnetic_order": "ferromagnetic, too faint to trust", "vCPU_hours": 2.8, "longest_run": "Our DFT code, r²SCAN0 relaxation (8 atoms, 108 k-points, spin-polarised, 4 steps): 3.6 min on 16 vCPUs (AMD EPYC)", "notes_on_the_results": {"notes": ["Its formation energy is from bcc V (space group Im-3m, ferromagnetic in the lowest state that our search found in r²SCAN0, unlike the real metal) and Si (space group Fd-3m)."]}}]}, "without_a_value": [{"methods": ["PBE+U in our DFT code"], "why": "Our set-up doesn't run it: PBE+U's Hubbard U and elements' energies were fitted to oxides, and don't hold in an alloy."}, {"methods": ["OFR2 in VASP"], "why": "It gave no result. The electrons settled in another state when the bands were calculated."}, {"methods": ["AFQMC on cohesion, on r²SCAN in our DFT code"], "why": "Our set-up doesn't run it: As it's set up here, AFQMC walks closed shells at one k-point, so it takes only an insulator without moments, and this crystal isn't one."}, {"methods": ["diffusion Monte Carlo on cohesion, on r²SCAN in our DFT code"], "why": "Our set-up doesn't run it: As it's set up here, diffusion Monte Carlo takes only an insulator without moments, and this crystal isn't one."}, {"methods": ["the RPA on formation and cohesion, on r²SCAN in our DFT code"], "why": "It gave no result. Started afresh, as the RPA's runs are, r²SCAN didn't reach the state that it was relaxed in. It changed one V atom's moment from 0.2 to 0.0 μB and the cell's net moment from 1.5 to 0.0 μB."}]}